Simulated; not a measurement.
{"formula": "InSe", "space_group": "R3m", "property": "formation and cohesive energy", "units": {"formation energy": "eV per atom", "cohesive energy": "eV per atom"}, "notes": ["A measured enthalpy of formation is usually for about 298 K, and from the elements in their standard states. It includes zero-point motion and the heat that the compound and its elements take up from 0 K, which a calculated formation energy leaves out.", "The starting structure is a calculated one from the Materials Project, with 4 atoms in the primitive cell.", "A method without structure_from relaxed the crystal itself. Its time sums all of its runs on this crystal, with any search of magnetic orders. A method with structure_from starts from that ground state, whose runs its time leaves out, and so does one with relaxed_again_from, which then relaxes the crystal by its own method. Runs on elements and free atoms, which many crystals share, are mostly left out too. Machines differ, so like runs' times can differ severalfold. K-points are counted before symmetry."], "caution": "Some of these results are doubtful; see the notes after them.", "measured": [{"quantity": "enthalpy of formation", "value": -0.611, "conditions": "at 298 K, taken here to be of the form with space group R3m", "source": "quoted by Moroz et al., Physics and Chemistry of Solid State, 2022"}, {"quantity": "cohesive energy", "value": 3.09, "conditions": "as an enthalpy, which we made from the first enthalpy of formation above and the elements' measured enthalpies of atomisation at 298 K", "source": "for the elements, McBride et al., NASA Glenn Coefficients for Calculating Thermodynamic Properties of Individual Species, 2002; Grønvold et al., The Actinide Chalcogenides, 1984, as quoted by Chandrasekharaiah and Margrave, J. Phys. Chem. Ref. Data 23, 499, 1994", "remark": "Vibrations, and the free atoms' spin–orbit coupling, usually put such a value below the cohesive energy that is calculated without them, most of all with light or with heavy elements."}], "calculated": {"learned potentials": [{"method": "MACE-MPA-0 (a learned potential that was trained on PBE), at its own relaxed structure and not DFT's", "program": "UPET 0.3.1; MACE 0.3.16; ASE 3.30", "values": {"formation energy": -0.536}, "minus_measured": {"formation energy": 0.075}, "vCPU_hours": 0.68, "longest_run": "The learned potentials MACE-MPA-0, PET-MAD, PET-OMat and PET-OMATPES, relaxation in each (28 atoms): 45 s on 4 vCPUs (AMD EPYC)", "time_is_shared_with": ["PET-MAD", "PET-OMATPES", "PET-OMat"]}, {"method": "PET-MAD (a learned potential that was trained on r²SCAN), at its own relaxed structure and not DFT's", "program": "UPET 0.3.1; MACE 0.3.16; ASE 3.30", "values": {"formation energy": -0.681}, "minus_measured": {"formation energy": -0.07}, "vCPU_hours": 0.68, "longest_run": "The learned potentials MACE-MPA-0, PET-MAD, PET-OMat and PET-OMATPES, relaxation in each (28 atoms): 45 s on 4 vCPUs (AMD EPYC)", "time_is_shared_with": ["PET-OMATPES", "PET-OMat", "MACE-MPA-0"]}, {"method": "PET-OMat (a learned potential that was trained on PBE), at its own relaxed structure and not DFT's", "program": "UPET 0.3.1; MACE 0.3.16; ASE 3.30", "values": {"formation energy": -0.53}, "minus_measured": {"formation energy": 0.081}, "vCPU_hours": 0.68, "longest_run": "The learned potentials MACE-MPA-0, PET-MAD, PET-OMat and PET-OMATPES, relaxation in each (28 atoms): 45 s on 4 vCPUs (AMD EPYC)", "time_is_shared_with": ["PET-MAD", "PET-OMATPES", "MACE-MPA-0"]}, {"method": "PET-OMATPES (a learned potential that was trained on r²SCAN), at its own relaxed structure and not DFT's", "program": "UPET 0.3.1; MACE 0.3.16; ASE 3.30", "values": {"formation energy": -0.684}, "minus_measured": {"formation energy": -0.073}, "vCPU_hours": 0.68, "longest_run": "The learned potentials MACE-MPA-0, PET-MAD, PET-OMat and PET-OMATPES, relaxation in each (28 atoms): 45 s on 4 vCPUs (AMD EPYC)", "time_is_shared_with": ["PET-MAD", "PET-OMat", "MACE-MPA-0"]}], "the local density approximation": [{"method": "LDA", "program": "our DFT code", "notes": ["Its PAW files were made for PBE, and in tests two programs' LDA formation energies typically differed by 0.01 eV per atom, and by 0.02 in oxides."], "values": {"formation energy": -0.476}, "minus_measured": {"formation energy": 0.135}, "vCPU_hours": 0.047, "longest_run": "Our DFT code, LDA single point with band energies (4 atoms, 242 k-points, bands at 152 k-points): 10 s on 4 vCPUs (AMD EPYC)"}], "GGAs": [{"method": "AM05", "program": "VASP 6.6.1", "caution": "Some of these results are doubtful; see the notes after them.", "values": {"formation energy": -0.509}, "minus_measured": {"formation energy": 0.102}}, {"method": "BLYP", "program": "our DFT code", "caution": "Some of these results are doubtful; see the notes after them.", "values": {"formation energy": -0.586}, "minus_measured": {"formation energy": 0.025}, "vCPU_hours": 0.06, "longest_run": "Our DFT code, BLYP relaxation (4 atoms, 100 k-points, 30 steps): 27 s on 4 vCPUs (AMD EPYC)"}, {"method": "PBE", "program": "VASP 6.6.1", "values": {"formation energy": -0.524}, "minus_measured": {"formation energy": 0.087}}, {"method": "PBE", "program": "our DFT code", "values": {"formation energy": -0.525}, "minus_measured": {"formation energy": 0.086}, "vCPU_hours": 0.097, "longest_run": "Our DFT code, PBE relaxation (4 atoms, 100 k-points, 10 steps): 22 s on 4 vCPUs (Intel Xeon)"}, {"method": "PBEsol", "program": "our DFT code", "values": {"formation energy": -0.483}, "minus_measured": {"formation energy": 0.128}, "vCPU_hours": 0.043, "longest_run": "Our DFT code, PBEsol relaxation (4 atoms, 392 k-points, 6 steps): 14 s on 4 vCPUs (AMD EPYC)"}, {"method": "PBEsol", "program": "VASP 6.6.1", "values": {"formation energy": -0.481}, "minus_measured": {"formation energy": 0.13}}, {"method": "revPBE", "program": "our DFT code", "caution": "Some of these results are doubtful; see the notes after them.", "values": {"formation energy": -0.527}, "minus_measured": {"formation energy": 0.084}, "vCPU_hours": 0.039, "longest_run": "Our DFT code, revPBE relaxation (4 atoms, 100 k-points, 16 steps): 12 s on 4 vCPUs (AMD EPYC)"}, {"method": "RPBE", "program": "our DFT code", "caution": "Some of these results are doubtful; see the notes after them.", "values": {"formation energy": -0.526}, "minus_measured": {"formation energy": 0.085}, "vCPU_hours": 0.04, "longest_run": "Our DFT code, RPBE relaxation (4 atoms, 100 k-points, 11 steps): 9 s on 4 vCPUs (AMD EPYC)"}], "GGAs with dispersion forces": [{"method": "BEEF-vdW", "program": "VASP 6.6.1", "values": {"formation energy": -0.522}, "minus_measured": {"formation energy": 0.089}}, {"method": "optB86b-vdW", "program": "VASP 6.6.1", "values": {"formation energy": -0.485}, "minus_measured": {"formation energy": 0.126}}, {"method": "optB88-vdW", "program": "VASP 6.6.1", "values": {"formation energy": -0.508}, "minus_measured": {"formation energy": 0.103}}, {"method": "PBE+D3", "program": "our DFT code", "values": {"formation energy": -0.48}, "minus_measured": {"formation energy": 0.131}, "vCPU_hours": 0.11, "longest_run": "Our DFT code, PBE+D3 relaxation (4 atoms, 392 k-points, 5 steps): 22 s on 4 vCPUs (Intel Xeon)"}, {"method": "rev-vdW-DF2", "program": "VASP 6.6.1", "values": {"formation energy": -0.486}, "minus_measured": {"formation energy": 0.125}}, {"method": "revPBE+D3", "program": "our DFT code", "values": {"formation energy": -0.462}, "minus_measured": {"formation energy": 0.149}, "vCPU_hours": 0.042, "longest_run": "Our DFT code, revPBE+D3 relaxation (4 atoms, 392 k-points, 4 steps): 10 s on 4 vCPUs (AMD EPYC)"}, {"method": "rVV10", "program": "VASP 6.6.1", "values": {"formation energy": -0.478}, "minus_measured": {"formation energy": 0.133}}, {"method": "vdW-DF-cx", "program": "VASP 6.6.1", "values": {"formation energy": -0.466}, "minus_measured": {"formation energy": 0.145}}, {"method": "vdW-DF2", "program": "VASP 6.6.1", "values": {"formation energy": -0.522}, "minus_measured": {"formation energy": 0.089}}, {"method": "vdW-DF3-opt2", "program": "VASP 6.6.1", "values": {"formation energy": -0.48}, "minus_measured": {"formation energy": 0.131}}, {"method": "BEEF-vdW, with its ensemble's spread", "program": "VASP 6.6.1", "relaxed_again_from": "r²SCAN+rVV10", "uncertainty_of_the_calculation": {"formation energy": 0.06}, "values": {"formation energy": -0.522}, "minus_measured": {"formation energy": 0.089}}], "meta-GGAs": [{"method": "LAK", "program": "VASP 6.6.1", "values": {"formation energy": -0.738}, "minus_measured": {"formation energy": -0.127}}, {"method": "MS2", "program": "VASP 6.6.1", "values": {"formation energy": -0.522}, "minus_measured": {"formation energy": 0.089}}, {"method": "revTPSS", "program": "VASP 6.6.1", "notes": ["In our tests this functional took one or more elements, which it isn't run on, to energies that seem too low by over 0.1 eV per atom. A compound could do the same."], "caution": "Some of these results are doubtful; see the notes after them.", "values": {"formation energy": -0.494}, "minus_measured": {"formation energy": 0.117}}, {"method": "r²SCAN", "program": "our DFT code", "values": {"formation energy": -0.681, "cohesive energy": 3.14}, "minus_measured": {"formation energy": -0.07, "cohesive energy": 0.05}, "vCPU_hours": 0.033, "longest_run": "Our DFT code, r²SCAN single point with band energies (4 atoms, 242 k-points, bands at 104 k-points): 8 s on 4 vCPUs (AMD EPYC)"}, {"method": "r²SCAN", "program": "VASP 6.6.1", "values": {"formation energy": -0.681, "cohesive energy": 3.14}, "minus_measured": {"formation energy": -0.07, "cohesive energy": 0.05}}, {"method": "r²SCAN", "program": "ABINIT 10.8.3", "values": {"formation energy": -0.681}, "minus_measured": {"formation energy": -0.07}}, {"method": "r²SCAN+D3", "program": "our DFT code", "values": {"formation energy": -0.665}, "minus_measured": {"formation energy": -0.054}, "vCPU_hours": 0.047, "longest_run": "Our DFT code, r²SCAN+D3 relaxation (4 atoms, 392 k-points, 4 steps): 14 s on 4 vCPUs (AMD EPYC)"}, {"method": "r²SCAN+D4", "program": "our DFT code", "values": {"formation energy": -0.67}, "minus_measured": {"formation energy": -0.059}, "vCPU_hours": 0.097, "longest_run": "Our DFT code, r²SCAN+D4 single point with band energies (4 atoms, 242 k-points, bands at 150 k-points): 25 s on 4 vCPUs (Intel Xeon)"}, {"method": "r²SCAN+rVV10", "program": "our DFT code", "values": {"formation energy": -0.654, "cohesive energy": 3.33}, "minus_measured": {"formation energy": -0.043, "cohesive energy": 0.24}, "vCPU_hours": 0.079, "longest_run": "Our DFT code, r²SCAN+rVV10 relaxation (4 atoms, 392 k-points, 5 steps): 20 s on 4 vCPUs (Intel Xeon)"}, {"method": "SCAN", "program": "VASP 6.6.1", "values": {"formation energy": -0.631}, "minus_measured": {"formation energy": -0.02}}], "hybrid functionals": [{"method": "B3LYP", "program": "our DFT code", "caution": "Some of these results are doubtful; see the notes after them.", "values": {"formation energy": -0.695}, "minus_measured": {"formation energy": -0.084}, "vCPU_hours": 0.97, "longest_run": "Our DFT code, B3LYP relaxation (4 atoms, 81 k-points, 21 steps): 3.0 min on 16 vCPUs (AMD EPYC)"}, {"method": "HSE06", "program": "our DFT code", "values": {"formation energy": -0.638}, "minus_measured": {"formation energy": -0.027}, "vCPU_hours": 0.2, "longest_run": "Our DFT code, HSE06 relaxation (4 atoms, 81 k-points, 7 steps): 21 s on 16 vCPUs (AMD EPYC)"}, {"method": "HSE06", "program": "VASP 6.6.1", "values": {"formation energy": -0.647}, "minus_measured": {"formation energy": -0.036}}, {"method": "HSE06+D3", "program": "our DFT code", "values": {"formation energy": -0.596}, "minus_measured": {"formation energy": 0.015}, "vCPU_hours": 0.33, "longest_run": "Our DFT code, HSE06+D3 relaxation (4 atoms, 100 k-points, 7 steps): 37 s on 16 vCPUs (Intel Xeon)"}, {"method": "HSEsol", "program": "our DFT code", "values": {"formation energy": -0.624}, "minus_measured": {"formation energy": -0.013}, "vCPU_hours": 0.81, "longest_run": "Our DFT code, HSEsol relaxation (4 atoms, 81 k-points, 8 steps): 2.5 min on 16 vCPUs (AMD EPYC)"}, {"method": "PBE0", "program": "our DFT code", "values": {"formation energy": -0.659}, "minus_measured": {"formation energy": -0.048}, "vCPU_hours": 0.25, "longest_run": "Our DFT code, PBE0 relaxation (4 atoms, 81 k-points, 8 steps): 25 s on 16 vCPUs (AMD EPYC)"}, {"method": "r²SCAN0", "program": "our DFT code", "values": {"formation energy": -0.764}, "minus_measured": {"formation energy": -0.153}, "vCPU_hours": 0.29, "longest_run": "Our DFT code, r²SCAN0 relaxation (4 atoms, 81 k-points, 6 steps): 30 s on 16 vCPUs (AMD EPYC)"}, {"method": "r²SCANh", "program": "our DFT code", "values": {"formation energy": -0.716}, "minus_measured": {"formation energy": -0.105}, "vCPU_hours": 0.23, "longest_run": "Our DFT code, r²SCANh relaxation (4 atoms, 81 k-points, 5 steps): 21 s on 16 vCPUs (AMD EPYC)"}], "the RPA": [{"method": "RPA", "program": "VASP 6.6.1", "structure_from": "r²SCAN+rVV10", "uncertainty_of_the_calculation": {"formation energy": 0.03, "cohesive energy": 0.06}, "notes": ["The RPA's orbitals, r²SCAN's and not PBEsol's, were chosen here partly because they matched measured energies and volumes slightly better, in tests that may have included this crystal."], "values": {"formation energy": -0.62, "cohesive energy": 3.04}, "minus_measured": {"formation energy": -0.01, "cohesive energy": -0.05}}], "quantum Monte Carlo and coupled clusters": [{"method": "AFQMC", "program": "Our DFT code; VASP 6.6.1", "structure_from": "r²SCAN+rVV10", "uncertainty_of_the_calculation": {"cohesive energy": 0.14}, "notes": ["Our DFT code calculated the energy by auxiliary-field quantum Monte Carlo (AFQMC) for the structure that r²SCAN+rVV10 relaxed, in a supercell of 12 atoms at one k-point, with a basis made from PBEsol's orbitals. VASP carried it to the infinite crystal by the random-phase approximation (RPA) on Hartree–Fock orbitals."], "values": {"cohesive energy": 3.26}, "minus_measured": {"cohesive energy": 0.17}}, {"method": "diffusion Monte Carlo", "program": "QMCPACK 4.4.0; Quantum ESPRESSO 7.5", "structure_from": "r²SCAN+rVV10", "uncertainty_of_the_calculation": {"cohesive energy": 0.07}, "notes": ["In our tests, compounds of Ga, Ge, In, Sn, Pb and Bi, whose pseudopotentials have the outer d shell in the core, were bound from 0.5 eV too strongly to 1.2 too weakly for each such atom, so the cohesive energy of InSe may be off by up to 0.60 eV per atom, beyond its error.", "Spin–orbit coupling, which is left out, lowers the free atoms by about 0.16 eV per atom, by measured or calculated levels, so the cohesive energy of InSe is too high by up to about that much, here and in a functional alike."], "values": {"cohesive energy": 3.23}, "minus_measured": {"cohesive energy": 0.14}}]}, "without_a_value": [{"methods": ["r²SCAN-L in VASP"], "why": "Our set-up doesn't run it."}, {"methods": ["OFR2 in VASP"], "why": "Our set-up doesn't run it."}], "notes_on_the_results": {"notes_on_several_methods": [{"methods": ["AM05", "BLYP", "revPBE", "RPBE", "revTPSS", "B3LYP"], "note": "Its relaxation moved far from the starting structure, so its bonding may differ from the real crystal's."}, {"methods": ["AM05", "BLYP", "revPBE", "RPBE", "B3LYP"], "note": "Its layers, chains or molecules are all but unbound in this functional, so its volume probably depends on where the relaxation stopped."}, {"methods": ["PBE+D3", "revPBE+D3", "rVV10", "r²SCAN+D3", "r²SCAN+D4", "HSE06+D3"], "note": "Its formation energy is from fcc In (space group Fm-3m, not its usual form) and trigonal Se (space group P3_121)."}]}}